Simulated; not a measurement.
{"formula": "NdB4", "space_group": "P4/mbm", "property": "magnetic order and moments", "units": {}, "notes": ["A real order can be non-collinear, or repeat over a longer distance than any of the few arrangements that are calculated.", "A calculated order is given here only by its sort, so an antiferromagnetic one may have another pattern than the measured one.", "The measured volume is a single paper's, mostly at room temperature, and other papers' can differ from it by 1 or 2%.", "The starting structure is a measured one from the Crystallography Open Database, with 20 atoms in the primitive cell.", "Our PAW files hold the 4f electrons of Nd in the core, as those of a trivalent ion, so its 4f moments and levels are left out unless a method treats that shell by name.", "A method without structure_from relaxed the crystal itself. Its time sums all of its runs on this crystal, with any search of magnetic orders. A method with structure_from starts from that ground state, whose runs its time leaves out, and so does one with relaxed_again_from, which then relaxes the crystal by its own method. Runs on elements and free atoms, which many crystals share, are mostly left out too. Machines differ, so like runs' times can differ severalfold. K-points are counted before symmetry."], "measured": [{"quantity": "magnetic order", "value": "antiferromagnetic", "conditions": "all-in-all-out in plane, with a spin-density wave out of plane, by neutron diffraction, on a single crystal, at low temperature", "source": "Brunt et al., arXiv:2611.06526, 2026", "remark": "The calculation holds the 4f electrons of Nd in the core, and so leaves out their moments."}], "calculated": {"the local density approximation": [{"method": "LDA, among collinear orders", "program": "our DFT code", "values": {"magnetic order": "none"}, "volume_above_measured_percent": -2.1, "vCPU_hours": 0.099, "longest_run": "Our DFT code, LDA relaxation (20 atoms, 180 k-points, 8 steps): 10 s on 16 vCPUs (AMD EPYC)"}], "GGAs": [{"method": "AM05, among collinear orders", "program": "VASP 6.6.1", "values": {"magnetic order": "none"}, "volume_above_measured_percent": -0.2}, {"method": "BLYP, among collinear orders", "program": "our DFT code", "values": {"magnetic order": "none"}, "volume_above_measured_percent": 5.0, "vCPU_hours": 0.14, "longest_run": "Our DFT code, BLYP relaxation (20 atoms, 180 k-points, 7 steps): 18 s on 16 vCPUs (Intel Xeon)"}, {"method": "PBE, among collinear orders", "program": "VASP 6.6.1", "values": {"magnetic order": "none"}, "volume_above_measured_percent": 2.0}, {"method": "PBE, among collinear orders", "program": "our DFT code", "values": {"magnetic order": "none"}, "volume_above_measured_percent": 2.2, "vCPU_hours": 0.089, "longest_run": "Our DFT code, PBE single point (20 atoms, 48 k-points, spin-polarised): 8 s on 4 vCPUs (AMD EPYC)"}, {"method": "PBEsol, among collinear orders", "program": "our DFT code", "values": {"magnetic order": "none"}, "volume_above_measured_percent": 0.1, "vCPU_hours": 0.14, "longest_run": "Our DFT code, PBEsol relaxation (20 atoms, 180 k-points, 6 steps): 18 s on 16 vCPUs (Intel Xeon)"}, {"method": "PBEsol, among collinear orders", "program": "VASP 6.6.1", "values": {"magnetic order": "none"}, "volume_above_measured_percent": 0.0}, {"method": "revPBE, among collinear orders", "program": "our DFT code", "values": {"magnetic order": "none"}, "volume_above_measured_percent": 3.6, "vCPU_hours": 0.093, "longest_run": "Our DFT code, revPBE relaxation (20 atoms, 180 k-points, 7 steps): 9 s on 16 vCPUs (AMD EPYC)"}, {"method": "RPBE, among collinear orders", "program": "our DFT code", "values": {"magnetic order": "none"}, "volume_above_measured_percent": 4.1, "vCPU_hours": 0.098, "longest_run": "Our DFT code, RPBE relaxation (20 atoms, 180 k-points, 7 steps): 9 s on 16 vCPUs (AMD EPYC)"}], "GGAs with dispersion forces": [{"method": "BEEF-vdW, among collinear orders", "program": "VASP 6.6.1", "values": {"magnetic order": "none"}, "volume_above_measured_percent": 2.2}, {"method": "optB86b-vdW, among collinear orders", "program": "VASP 6.6.1", "values": {"magnetic order": "none"}, "volume_above_measured_percent": 1.6}, {"method": "optB88-vdW, among collinear orders", "program": "VASP 6.6.1", "values": {"magnetic order": "none"}, "volume_above_measured_percent": 2.3}, {"method": "PBE+D3, among collinear orders", "program": "our DFT code", "values": {"magnetic order": "none"}, "volume_above_measured_percent": -0.2, "vCPU_hours": 0.089, "longest_run": "Our DFT code, PBE+D3 relaxation (20 atoms, 180 k-points, 6 steps): 8 s on 16 vCPUs (AMD EPYC)"}, {"method": "rev-vdW-DF2, among collinear orders", "program": "VASP 6.6.1", "values": {"magnetic order": "none"}, "volume_above_measured_percent": 1.3}, {"method": "revPBE+D3, among collinear orders", "program": "our DFT code", "values": {"magnetic order": "none"}, "volume_above_measured_percent": -0.9, "vCPU_hours": 0.088, "longest_run": "Our DFT code, revPBE+D3 relaxation (20 atoms, 180 k-points, 6 steps): 8 s on 16 vCPUs (AMD EPYC)"}, {"method": "rVV10, among collinear orders", "program": "VASP 6.6.1", "values": {"magnetic order": "none"}, "volume_above_measured_percent": 3.1}, {"method": "vdW-DF-cx, among collinear orders", "program": "VASP 6.6.1", "values": {"magnetic order": "none"}, "volume_above_measured_percent": 1.3}, {"method": "vdW-DF2, among collinear orders", "program": "VASP 6.6.1", "values": {"magnetic order": "none"}, "volume_above_measured_percent": 5.8}, {"method": "vdW-DF3-opt2, among collinear orders", "program": "VASP 6.6.1", "values": {"magnetic order": "none"}, "volume_above_measured_percent": 1.0}], "meta-GGAs": [{"method": "LAK, among collinear orders", "program": "VASP 6.6.1", "values": {"magnetic order": "none"}, "volume_above_measured_percent": 3.5}, {"method": "MS2, among collinear orders", "program": "VASP 6.6.1", "values": {"magnetic order": "none"}, "volume_above_measured_percent": 0.0}, {"method": "revTPSS, among collinear orders", "program": "VASP 6.6.1", "values": {"magnetic order": "none"}, "volume_above_measured_percent": 0.4}, {"method": "r²SCAN+D3, among collinear orders", "program": "our DFT code", "values": {"magnetic order": "none"}, "volume_above_measured_percent": 1.1, "vCPU_hours": 0.14, "longest_run": "Our DFT code, r²SCAN+D3 relaxation (20 atoms, 180 k-points, 5 steps): 13 s on 16 vCPUs (Intel Xeon)"}, {"method": "r²SCAN+D4, among collinear orders", "program": "our DFT code", "values": {"magnetic order": "none"}, "volume_above_measured_percent": 1.3, "vCPU_hours": 0.13, "longest_run": "Our DFT code, r²SCAN+D4 single point (20 atoms, 48 k-points, spin-polarised): 10 s on 4 vCPUs (AMD EPYC)"}, {"method": "r²SCAN+rVV10, among collinear orders", "program": "our DFT code", "values": {"magnetic order": "none"}, "volume_above_measured_percent": 1.7, "vCPU_hours": 0.14, "longest_run": "Our DFT code, r²SCAN+rVV10 single point (20 atoms, 48 k-points, spin-polarised): 10 s on 4 vCPUs (AMD EPYC)"}, {"method": "r²SCAN, among collinear orders", "program": "our DFT code", "values": {"magnetic order": "none"}, "volume_above_measured_percent": 2.2, "vCPU_hours": 0.15, "longest_run": "Our DFT code, r²SCAN single point (20 atoms, 48 k-points, spin-polarised): 12 s on 4 vCPUs (AMD EPYC)"}, {"method": "r²SCAN, among collinear orders", "program": "VASP 6.6.1", "values": {"magnetic order": "none"}, "volume_above_measured_percent": 2.2}, {"method": "r²SCAN-L, among collinear orders", "program": "VASP 6.6.1", "values": {"magnetic order": "none"}, "volume_above_measured_percent": 2.1}, {"method": "SCAN, among collinear orders", "program": "VASP 6.6.1", "values": {"magnetic order": "none"}, "volume_above_measured_percent": 1.1}], "hybrid functionals": [{"method": "B3LYP, among a few collinear orders from r²SCAN's search", "program": "our DFT code", "values": {"magnetic order": "none"}, "volume_above_measured_percent": 3.3, "vCPU_hours": 1.3, "longest_run": "Our DFT code, B3LYP relaxation (20 atoms, 54 k-points, 5 steps): 4.3 min on 16 vCPUs (Intel Xeon)"}, {"method": "HSE06+D3, among a few collinear orders from r²SCAN's search", "program": "our DFT code", "values": {"magnetic order": "none"}, "volume_above_measured_percent": -1.8, "vCPU_hours": 0.92, "longest_run": "Our DFT code, HSE06+D3 relaxation (20 atoms, 54 k-points, 8 steps): 3.0 min on 16 vCPUs (AMD EPYC)"}, {"method": "HSE06, among a few collinear orders from r²SCAN's search", "program": "our DFT code", "values": {"magnetic order": "none"}, "volume_above_measured_percent": 1.1, "vCPU_hours": 0.8, "longest_run": "Our DFT code, HSE06 relaxation (20 atoms, 54 k-points, 6 steps): 2.5 min on 16 vCPUs (AMD EPYC)"}, {"method": "HSEsol, among a few collinear orders from r²SCAN's search", "program": "our DFT code", "values": {"magnetic order": "none"}, "volume_above_measured_percent": -0.2, "vCPU_hours": 1.2, "longest_run": "Our DFT code, HSEsol relaxation (20 atoms, 54 k-points, 6 steps): 4.0 min on 16 vCPUs (Intel Xeon)"}, {"method": "PBE0, among a few collinear orders from r²SCAN's search", "program": "our DFT code", "values": {"magnetic order": "none"}, "volume_above_measured_percent": 1.1, "vCPU_hours": 1.7, "longest_run": "Our DFT code, PBE0 relaxation (20 atoms, 54 k-points, 7 steps): 5.7 min on 16 vCPUs (Intel Xeon)"}, {"method": "r²SCAN0, among a few collinear orders from r²SCAN's search", "program": "our DFT code", "values": {"magnetic order": "none"}, "volume_above_measured_percent": 1.4, "vCPU_hours": 1.6, "longest_run": "Our DFT code, r²SCAN0 relaxation (20 atoms, 54 k-points, 6 steps): 5.2 min on 16 vCPUs (Intel Xeon)"}, {"method": "r²SCANh, among a few collinear orders from r²SCAN's search", "program": "our DFT code", "values": {"magnetic order": "none"}, "volume_above_measured_percent": 1.9, "vCPU_hours": 1.3, "longest_run": "Our DFT code, r²SCANh relaxation (20 atoms, 54 k-points, 6 steps): 4.3 min on 16 vCPUs (AMD EPYC)"}]}, "without_a_value": [{"methods": ["HSE06 in VASP"], "why": "Our set-up doesn't run it."}, {"methods": ["r²SCAN in ABINIT"], "why": "Our set-up doesn't run it."}, {"methods": ["OFR2 in VASP"], "why": "Our set-up doesn't run it."}]}